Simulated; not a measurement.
{"formula": "Sr2Nb2O7", "space_group": "Cmc2_1", "property": "permittivity and refractive index", "units": {}, "notes": ["A static permittivity can change greatly with temperature where a phonon is soft.", "The starting structure is a measured one from the Crystallography Open Database, with 22 atoms in the primitive cell.", "A method without structure_from relaxed the crystal itself. Its time sums all of its runs on this crystal, with any search of magnetic orders. A method with structure_from starts from that ground state, whose runs its time leaves out, and so does one with relaxed_again_from, which then relaxes the crystal by its own method. Runs on elements and free atoms, which many crystals share, are mostly left out too. Machines differ, so like runs' times can differ severalfold. K-points are counted before symmetry."], "notes_on_several_methods": [{"methods": ["B3LYP", "HSE06", "HSE06+D3", "HSEsol", "PBE0", "r²SCAN0", "r²SCANh"], "note": "The force constants come from a coarser k-mesh than usual, and are corrected by the change that r²SCAN shows between the two."}, {"methods": ["HSE06", "HSE06+D3", "HSEsol", "PBE0", "r²SCANh"], "note": "Those differ slightly, which adds to the error of any difference between the runs, and can by itself fail a check."}], "caution": "Some of these results are doubtful; see the notes after them.", "measured": [{"quantity": "static permittivity along a", "value": 75, "conditions": "along a, at room temperature", "source": "quoted by Kuntscher et al., arXiv:cond-mat/0405588, 2004", "remark": "In this crystal's measurements, a, b and c should be those of about 3.93, 26.73 and 5.68 Å. They haven't been renamed to suit the calculated cell, which may name its axes otherwise, as may the papers."}, {"quantity": "static permittivity along b", "value": 46, "conditions": "along b, at room temperature", "source": "quoted by Kuntscher et al., arXiv:cond-mat/0405588, 2004", "remark": "In this crystal's measurements, a, b and c should be those of about 3.93, 26.73 and 5.68 Å. They haven't been renamed to suit the calculated cell, which may name its axes otherwise, as may the papers."}, {"quantity": "static permittivity along c", "value": 43, "conditions": "along c, at room temperature", "source": "quoted by Kuntscher et al., arXiv:cond-mat/0405588, 2004", "remark": "In this crystal's measurements, a, b and c should be those of about 3.93, 26.73 and 5.68 Å. They haven't been renamed to suit the calculated cell, which may name its axes otherwise, as may the papers."}], "calculated": {"the local density approximation": [{"method": "LDA", "program": "our DFT code", "structure_from": "LDA", "calculation": "the dielectric response", "values": {"static permittivity along a": 61.3, "static permittivity along b": 26.5, "static permittivity along c": 53.2}, "minus_measured": {"static permittivity along a": -13.7, "static permittivity along b": -19.5, "static permittivity along c": 10.2}, "vCPU_hours": 0.29, "longest_run": "Our DFT code, LDA DFPT Γ-point phonons, permittivity and Born charges with their ground state (22 atoms, 80 k-points, further k-points of its own for the field's response): 65 s on 16 vCPUs (AMD EPYC)"}], "GGAs": [{"method": "BLYP", "program": "our DFT code", "structure_from": "BLYP", "calculation": "the dielectric response", "values": {"static permittivity along a": 197, "static permittivity along b": 39.4, "static permittivity along c": 31.2}, "minus_measured": {"static permittivity along a": 122, "static permittivity along b": -6.6, "static permittivity along c": -11.8}, "vCPU_hours": 0.56, "longest_run": "Our DFT code, BLYP DFPT Γ-point phonons with their ground state (22 atoms, 120 k-points): 83 s on 16 vCPUs (AMD EPYC)"}, {"method": "PBE", "program": "our DFT code", "structure_from": "PBE", "calculation": "the dielectric response", "values": {"static permittivity along a": 163, "static permittivity along b": 37.9, "static permittivity along c": 35.2}, "minus_measured": {"static permittivity along a": 88, "static permittivity along b": -8.1, "static permittivity along c": -7.8}, "vCPU_hours": 1.8, "longest_run": "Our DFT code, PBE DFPT Γ-point phonons, permittivity and Born charges with their ground state (22 atoms, 60 k-points, 120-point k-mesh for the field's response in a reduced basis): 6.8 min on 16 vCPUs (AMD EPYC)"}, {"method": "PBEsol", "program": "our DFT code", "structure_from": "PBEsol", "calculation": "the dielectric response", "values": {"static permittivity along a": 87.0, "static permittivity along b": 30.1, "static permittivity along c": 47.9}, "minus_measured": {"static permittivity along a": 12.0, "static permittivity along b": -15.9, "static permittivity along c": 4.9}, "vCPU_hours": 2.2, "longest_run": "Our DFT code, PBEsol DFPT Γ-point phonons, permittivity and Born charges with their ground state (22 atoms, 60 k-points, further k-points of its own for the field's response): 4.2 min on 16 vCPUs (Intel Xeon)"}], "GGAs with dispersion forces": [{"method": "PBE+D3", "program": "our DFT code", "structure_from": "PBE+D3", "calculation": "the dielectric response", "values": {"static permittivity along a": 80.8, "static permittivity along b": 41.4, "static permittivity along c": 33.8}, "minus_measured": {"static permittivity along a": 5.8, "static permittivity along b": -4.6, "static permittivity along c": -9.2}, "vCPU_hours": 1.7, "longest_run": "Our DFT code, PBE+D3 DFPT Γ-point phonons, permittivity and Born charges with their ground state (22 atoms, 40 k-points, 288-point k-mesh for the field's response in a reduced basis): 6.3 min on 16 vCPUs (AMD EPYC)"}, {"method": "revPBE+D3", "program": "our DFT code", "structure_from": "revPBE+D3", "calculation": "the dielectric response", "values": {"static permittivity along a": 79.7, "static permittivity along b": 48.7, "static permittivity along c": 30.5}, "minus_measured": {"static permittivity along a": 4.7, "static permittivity along b": 2.7, "static permittivity along c": -12.5}, "vCPU_hours": 0.64, "longest_run": "Our DFT code, revPBE+D3 DFPT Γ-point phonons with their ground state (22 atoms, 189 k-points): 99 s on 16 vCPUs (AMD EPYC)"}], "meta-GGAs": [{"method": "r²SCAN", "program": "our DFT code", "structure_from": "r²SCAN", "calculation": "the dielectric response", "values": {"static permittivity along a": 78.5, "static permittivity along b": 32.6, "static permittivity along c": 35.1}, "minus_measured": {"static permittivity along a": 3.5, "static permittivity along b": -13.4, "static permittivity along c": -7.9}, "vCPU_hours": 1.1, "longest_run": "Our DFT code, r²SCAN DFPT Γ-point phonons with their ground state (22 atoms, 189 k-points): 2.5 min on 16 vCPUs (AMD EPYC)"}, {"method": "r²SCAN", "program": "VASP 6.6.1", "structure_from": "r²SCAN", "calculation": "the dielectric response", "qualified_as": {"static permittivity along a": "with our DFT code's ε∞", "static permittivity along b": "with our DFT code's ε∞", "static permittivity along c": "with our DFT code's ε∞"}, "notes": ["The repeat took the electronic permittivity from our DFT code, so it doesn't test that."], "values": {"static permittivity along a": 75.4, "static permittivity along b": 32.5, "static permittivity along c": 35.1}, "minus_measured": {"static permittivity along a": 0.4, "static permittivity along b": -13.5, "static permittivity along c": -7.9}}, {"method": "r²SCAN+D3", "program": "our DFT code", "structure_from": "r²SCAN+D3", "calculation": "the dielectric response", "values": {"static permittivity along a": 65.9, "static permittivity along b": 33.2, "static permittivity along c": 33.9}, "minus_measured": {"static permittivity along a": -9.1, "static permittivity along b": -12.8, "static permittivity along c": -9.1}, "vCPU_hours": 1.4, "longest_run": "Our DFT code, r²SCAN+D3 DFPT Γ-point phonons with their ground state (22 atoms, 189 k-points): 3.5 min on 16 vCPUs (Intel Xeon)"}, {"method": "r²SCAN+D4", "program": "our DFT code", "structure_from": "r²SCAN+D4", "calculation": "the dielectric response", "values": {"static permittivity along a": 70.3, "static permittivity along b": 32.7, "static permittivity along c": 35.0}, "minus_measured": {"static permittivity along a": -4.7, "static permittivity along b": -13.3, "static permittivity along c": -8.0}, "vCPU_hours": 1.0, "longest_run": "Our DFT code, r²SCAN+D4 finite-difference Γ-point phonons with their ground state (22 atoms, 40 k-points): 3.4 min on 16 vCPUs (AMD EPYC)"}, {"method": "r²SCAN+rVV10", "program": "our DFT code", "structure_from": "r²SCAN+rVV10", "calculation": "the dielectric response", "values": {"static permittivity along a": 63.2, "static permittivity along b": 33.3, "static permittivity along c": 34.1}, "minus_measured": {"static permittivity along a": -11.8, "static permittivity along b": -12.7, "static permittivity along c": -8.9}, "vCPU_hours": 0.62, "longest_run": "Our DFT code, r²SCAN+rVV10 finite-difference Γ-point phonons with their ground state (22 atoms, 40 k-points): 2.0 min on 16 vCPUs (AMD EPYC)"}], "hybrid functionals": [{"method": "B3LYP", "program": "our DFT code", "structure_from": "B3LYP", "calculation": "the dielectric response", "values": {"static permittivity along a": 123, "static permittivity along b": 31.7, "static permittivity along c": 35.9}, "minus_measured": {"static permittivity along a": 48, "static permittivity along b": -14.3, "static permittivity along c": -7.1}, "vCPU_hours": 14, "longest_run": "Our DFT code, B3LYP DFPT Γ-point phonons with their ground state (22 atoms, 15 k-points): 46 min on 16 vCPUs (AMD EPYC)"}, {"method": "HSE06", "program": "our DFT code", "structure_from": "HSE06", "calculation": "the dielectric response", "caution": "Some of these results are doubtful; see the notes after them.", "values": {"static permittivity along a": 96.4, "static permittivity along b": 30.3, "static permittivity along c": 39.4}, "minus_measured": {"static permittivity along a": 21.4, "static permittivity along b": -15.7, "static permittivity along c": -3.6}, "vCPU_hours": 4.3, "longest_run": "Our DFT code, HSE06 DFPT Γ-point phonons with their ground state (22 atoms, 15 k-points): 6.9 min on 16 vCPUs (AMD EPYC)"}, {"method": "HSE06+D3", "program": "our DFT code", "structure_from": "HSE06+D3", "calculation": "the dielectric response", "caution": "Some of these results are doubtful; see the notes after them.", "values": {"static permittivity along a": 56.8, "static permittivity along b": 32.8, "static permittivity along c": 35.8}, "minus_measured": {"static permittivity along a": -18.2, "static permittivity along b": -13.2, "static permittivity along c": -7.2}, "vCPU_hours": 4.1, "longest_run": "Our DFT code, HSE06+D3 DFPT Γ-point phonons with their ground state (22 atoms, 15 k-points): 6.8 min on 16 vCPUs (AMD EPYC)"}, {"method": "HSEsol", "program": "our DFT code", "structure_from": "HSEsol", "calculation": "the dielectric response", "caution": "Some of these results are doubtful; see the notes after them.", "values": {"static permittivity along a": 70.7, "static permittivity along b": 25.8, "static permittivity along c": 49.7}, "minus_measured": {"static permittivity along a": -4.3, "static permittivity along b": -20.2, "static permittivity along c": 6.7}, "vCPU_hours": 34, "longest_run": "Our DFT code, HSEsol DFPT Γ-point phonons with their ground state (22 atoms, 15 k-points): 2.0 h on 16 vCPUs (Intel Xeon)"}, {"method": "PBE0", "program": "our DFT code", "structure_from": "PBE0", "calculation": "the dielectric response", "caution": "Some of these results are doubtful; see the notes after them.", "values": {"static permittivity along a": 95.1, "static permittivity along b": 30.2, "static permittivity along c": 38.4}, "minus_measured": {"static permittivity along a": 20.1, "static permittivity along b": -15.8, "static permittivity along c": -4.6}, "vCPU_hours": 17, "longest_run": "Our DFT code, PBE0 DFPT Γ-point phonons with their ground state (22 atoms, 15 k-points): 46 min on 16 vCPUs (AMD EPYC)"}, {"method": "r²SCAN0", "program": "our DFT code", "structure_from": "r²SCAN0", "calculation": "the dielectric response", "values": {"static permittivity along a": 66.8, "static permittivity along b": 28.1, "static permittivity along c": 37.1}, "minus_measured": {"static permittivity along a": -8.2, "static permittivity along b": -17.9, "static permittivity along c": -5.9}, "vCPU_hours": 18, "longest_run": "Our DFT code, r²SCAN0 DFPT Γ-point phonons with their ground state (22 atoms, 15 k-points): 61 min on 16 vCPUs (AMD EPYC)"}, {"method": "r²SCANh", "program": "our DFT code", "structure_from": "r²SCANh", "calculation": "the dielectric response", "caution": "Some of these results are doubtful; see the notes after them.", "values": {"static permittivity along a": 73.0, "static permittivity along b": 31.6, "static permittivity along c": 35.0}, "minus_measured": {"static permittivity along a": -2.0, "static permittivity along b": -14.4, "static permittivity along c": -8.0}, "vCPU_hours": 21, "longest_run": "Our DFT code, r²SCANh DFPT Γ-point phonons with their ground state (22 atoms, 15 k-points): 65 min on 16 vCPUs (AMD EPYC)"}]}, "without_a_value": [{"methods": ["the dielectric response, on RPBE in our DFT code"], "why": "It ran, and gave no value of this that we count. Its report says: The static permittivity is too unsure to count as a result. A polar vibration, at 9 cm⁻¹, is too near zero to tell whether the crystal would distort, since for such a vibration a real frequency under 24 cm⁻¹ can't be told from an imaginary one."}, {"methods": ["the dielectric response, on revPBE in our DFT code"], "why": "It ran, and gave no value of this that we count. Its report says: The static permittivity is too unsure to count as a result. A polar vibration, at 16 cm⁻¹, is too near zero to tell whether the crystal would distort, since for such a vibration a real frequency under 24 cm⁻¹ can't be told from an imaginary one."}], "notes_on_the_results": {"notes_on_several_methods": [{"methods": ["HSE06", "HSE06+D3", "HSEsol", "PBE0", "r²SCANh"], "note": "The field's k-mesh was a little too coarse. So the response is corrected by two thirds of the change that r²SCAN shows from that mesh to a converged one, since HSE06's electronic permittivity changed by about that share in our tests."}]}}